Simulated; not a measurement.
{"formula": "RhPb", "space_group": "P6/mmm", "property": "cell", "units": {"volume": "Å³ per atom", "a": "Å", "c": "Å"}, "notes": ["The measured volume is a single paper's, mostly at room temperature, and other papers' can differ from it by 1 or 2%.", "A calculated cell leaves out zero-point and thermal expansion, unless its method names them.", "The starting structure is a measured one from the Crystallography Open Database, with 6 atoms in the primitive cell.", "A method without structure_from relaxed the crystal itself. Its time sums all of its runs on this crystal, with any search of magnetic orders. A method with structure_from starts from that ground state, whose runs its time leaves out, and so does one with relaxed_again_from, which then relaxes the crystal by its own method. Runs on elements and free atoms, which many crystals share, are mostly left out too. Machines differ, so like runs' times can differ severalfold. K-points are counted before symmetry."], "measured": [{"quantity": "volume", "value": 20.61, "conditions": "at an unlisted temperature", "source": "Zeitschrift für Metallkunde 63, 751, 1972; COD 1537877"}, {"quantity": "a", "value": 5.678, "conditions": "at an unlisted temperature", "source": "Zeitschrift für Metallkunde 63, 751, 1972; COD 1537877"}, {"quantity": "c", "value": 4.428, "conditions": "at an unlisted temperature", "source": "Zeitschrift für Metallkunde 63, 751, 1972; COD 1537877"}], "calculated": {"learned potentials": [{"method": "MACE-MPA-0 (a learned potential that was trained on PBE), at its own relaxed structure and not DFT's", "program": "UPET 0.3.1; MACE 0.3.16; ASE 3.30", "calculation": "a look by learned potentials", "values": {"volume": 21.55}, "minus_measured": {"volume": 0.94}, "vCPU_hours": 0.43, "longest_run": "The learned potentials MACE-MPA-0, PET-MAD, PET-OMat and PET-OMATPES, relaxation in each (28 atoms): 56 s on 4 vCPUs (AMD EPYC)", "time_is_shared_with": ["PET-MAD", "PET-OMATPES", "PET-OMat"]}, {"method": "PET-MAD (a learned potential that was trained on r²SCAN), at its own relaxed structure and not DFT's", "program": "UPET 0.3.1; MACE 0.3.16; ASE 3.30", "calculation": "a look by learned potentials", "values": {"volume": 21.03}, "minus_measured": {"volume": 0.42}, "vCPU_hours": 0.43, "longest_run": "The learned potentials MACE-MPA-0, PET-MAD, PET-OMat and PET-OMATPES, relaxation in each (28 atoms): 56 s on 4 vCPUs (AMD EPYC)", "time_is_shared_with": ["PET-OMATPES", "PET-OMat", "MACE-MPA-0"]}, {"method": "PET-OMat (a learned potential that was trained on PBE), at its own relaxed structure and not DFT's", "program": "UPET 0.3.1; MACE 0.3.16; ASE 3.30", "calculation": "a look by learned potentials", "values": {"volume": 21.56}, "minus_measured": {"volume": 0.95}, "vCPU_hours": 0.43, "longest_run": "The learned potentials MACE-MPA-0, PET-MAD, PET-OMat and PET-OMATPES, relaxation in each (28 atoms): 56 s on 4 vCPUs (AMD EPYC)", "time_is_shared_with": ["PET-MAD", "PET-OMATPES", "MACE-MPA-0"]}, {"method": "PET-OMATPES (a learned potential that was trained on r²SCAN), at its own relaxed structure and not DFT's", "program": "UPET 0.3.1; MACE 0.3.16; ASE 3.30", "calculation": "a look by learned potentials", "values": {"volume": 21.02}, "minus_measured": {"volume": 0.41}, "vCPU_hours": 0.43, "longest_run": "The learned potentials MACE-MPA-0, PET-MAD, PET-OMat and PET-OMATPES, relaxation in each (28 atoms): 56 s on 4 vCPUs (AMD EPYC)", "time_is_shared_with": ["PET-MAD", "PET-OMat", "MACE-MPA-0"]}], "the local density approximation": [{"method": "LDA", "program": "our DFT code", "values": {"volume": 20.05, "a": 5.619, "c": 4.4}, "minus_measured": {"volume": -0.56, "a": -0.059, "c": -0.028}, "volume_above_measured_percent": -2.7, "vCPU_hours": 0.067, "longest_run": "Our DFT code, LDA relaxation (6 atoms, 441 k-points, 4 steps): 12 s on 4 vCPUs (AMD EPYC)"}], "GGAs": [{"method": "AM05", "program": "VASP 6.6.1", "values": {"volume": 20.54, "a": 5.654, "c": 4.451}, "minus_measured": {"volume": -0.07, "a": -0.024, "c": 0.023}, "volume_above_measured_percent": -0.3}, {"method": "BLYP", "program": "our DFT code", "values": {"volume": 23.06, "a": 5.885, "c": 4.612}, "minus_measured": {"volume": 2.45, "a": 0.207, "c": 0.184}, "volume_above_measured_percent": 11.9, "vCPU_hours": 0.066, "longest_run": "Our DFT code, BLYP relaxation (6 atoms, 441 k-points, 5 steps): 15 s on 4 vCPUs (AMD EPYC)"}, {"method": "PBE", "program": "VASP 6.6.1", "values": {"volume": 21.61, "a": 5.754, "c": 4.522}, "minus_measured": {"volume": 1.0, "a": 0.076, "c": 0.094}, "volume_above_measured_percent": 4.9}, {"method": "PBE", "program": "our DFT code", "values": {"volume": 21.58, "a": 5.752, "c": 4.519}, "minus_measured": {"volume": 0.97, "a": 0.074, "c": 0.091}, "volume_above_measured_percent": 4.7, "vCPU_hours": 0.057, "longest_run": "Our DFT code, PBE single point with band energies (6 atoms, 441 k-points, bands at 166 k-points): 10 s on 4 vCPUs (AMD EPYC)"}, {"method": "PBEsol", "program": "our DFT code", "values": {"volume": 20.56, "a": 5.664, "c": 4.44}, "minus_measured": {"volume": -0.05, "a": -0.014, "c": 0.012}, "volume_above_measured_percent": -0.2, "vCPU_hours": 0.069, "longest_run": "Our DFT code, PBEsol relaxation (6 atoms, 441 k-points, 5 steps): 12 s on 4 vCPUs (AMD EPYC)"}, {"method": "PBEsol", "program": "VASP 6.6.1", "values": {"volume": 20.59, "a": 5.661, "c": 4.452}, "minus_measured": {"volume": -0.02, "a": -0.017, "c": 0.024}, "volume_above_measured_percent": -0.1}, {"method": "revPBE", "program": "our DFT code", "values": {"volume": 21.97, "a": 5.786, "c": 4.547}, "minus_measured": {"volume": 1.36, "a": 0.108, "c": 0.119}, "volume_above_measured_percent": 6.6, "vCPU_hours": 0.07, "longest_run": "Our DFT code, revPBE relaxation (6 atoms, 441 k-points, 5 steps): 15 s on 4 vCPUs (AMD EPYC)"}, {"method": "RPBE", "program": "our DFT code", "values": {"volume": 22.13, "a": 5.8, "c": 4.559}, "minus_measured": {"volume": 1.52, "a": 0.122, "c": 0.131}, "volume_above_measured_percent": 7.4, "vCPU_hours": 0.067, "longest_run": "Our DFT code, RPBE relaxation (6 atoms, 441 k-points, 5 steps): 14 s on 4 vCPUs (AMD EPYC)"}], "GGAs with dispersion forces": [{"method": "BEEF-vdW", "program": "VASP 6.6.1", "values": {"volume": 22.17, "a": 5.805, "c": 4.557}, "minus_measured": {"volume": 1.56, "a": 0.127, "c": 0.129}, "volume_above_measured_percent": 7.6}, {"method": "optB86b-vdW", "program": "VASP 6.6.1", "values": {"volume": 21.07, "a": 5.707, "c": 4.483}, "minus_measured": {"volume": 0.46, "a": 0.029, "c": 0.055}, "volume_above_measured_percent": 2.3}, {"method": "optB88-vdW", "program": "VASP 6.6.1", "values": {"volume": 21.59, "a": 5.758, "c": 4.511}, "minus_measured": {"volume": 0.98, "a": 0.08, "c": 0.083}, "volume_above_measured_percent": 4.8}, {"method": "PBE+D3", "program": "our DFT code", "values": {"volume": 20.85, "a": 5.69, "c": 4.46}, "minus_measured": {"volume": 0.24, "a": 0.012, "c": 0.032}, "volume_above_measured_percent": 1.2, "vCPU_hours": 0.083, "longest_run": "Our DFT code, PBE+D3 single point with band energies (6 atoms, 441 k-points, bands at 166 k-points): 14 s on 4 vCPUs (Intel Xeon)"}, {"method": "rev-vdW-DF2", "program": "VASP 6.6.1", "values": {"volume": 21.17, "a": 5.717, "c": 4.488}, "minus_measured": {"volume": 0.56, "a": 0.039, "c": 0.06}, "volume_above_measured_percent": 2.7}, {"method": "revPBE+D3", "program": "our DFT code", "values": {"volume": 20.59, "a": 5.668, "c": 4.442}, "minus_measured": {"volume": -0.02, "a": -0.01, "c": 0.014}, "volume_above_measured_percent": 0.0, "vCPU_hours": 0.071, "longest_run": "Our DFT code, revPBE+D3 single point with band energies (6 atoms, 441 k-points, bands at 166 k-points): 11 s on 4 vCPUs (AMD EPYC)"}, {"method": "rVV10", "program": "VASP 6.6.1", "values": {"volume": 22.26, "a": 5.813, "c": 4.563}, "minus_measured": {"volume": 1.65, "a": 0.135, "c": 0.135}, "volume_above_measured_percent": 8.0}, {"method": "vdW-DF-cx", "program": "VASP 6.6.1", "values": {"volume": 20.72, "a": 5.675, "c": 4.457}, "minus_measured": {"volume": 0.11, "a": -0.003, "c": 0.029}, "volume_above_measured_percent": 0.6}, {"method": "vdW-DF2", "program": "VASP 6.6.1", "values": {"volume": 24.08, "a": 5.973, "c": 4.677}, "minus_measured": {"volume": 3.47, "a": 0.295, "c": 0.249}, "volume_above_measured_percent": 16.9}, {"method": "vdW-DF3-opt2", "program": "VASP 6.6.1", "values": {"volume": 21.09, "a": 5.71, "c": 4.482}, "minus_measured": {"volume": 0.48, "a": 0.032, "c": 0.054}, "volume_above_measured_percent": 2.4}], "meta-GGAs": [{"method": "LAK", "program": "VASP 6.6.1", "values": {"volume": 22.67, "a": 5.852, "c": 4.587}, "minus_measured": {"volume": 2.06, "a": 0.174, "c": 0.159}, "volume_above_measured_percent": 10.0}, {"method": "MS2", "program": "VASP 6.6.1", "values": {"volume": 20.52, "a": 5.654, "c": 4.448}, "minus_measured": {"volume": -0.09, "a": -0.024, "c": 0.02}, "volume_above_measured_percent": -0.4}, {"method": "OFR2", "program": "VASP 6.6.1", "values": {"volume": 20.64, "a": 5.67, "c": 4.45}, "minus_measured": {"volume": 0.03, "a": -0.008, "c": 0.022}, "volume_above_measured_percent": 0.2}, {"method": "revTPSS", "program": "VASP 6.6.1", "values": {"volume": 20.62, "a": 5.66, "c": 4.46}, "minus_measured": {"volume": 0.01, "a": -0.018, "c": 0.032}, "volume_above_measured_percent": 0.1}, {"method": "r²SCAN", "program": "our DFT code", "values": {"volume": 20.95, "a": 5.705, "c": 4.458}, "minus_measured": {"volume": 0.34, "a": 0.027, "c": 0.03}, "volume_above_measured_percent": 1.7, "vCPU_hours": 0.11, "longest_run": "Our DFT code, r²SCAN relaxation (6 atoms, 441 k-points, 5 steps): 15 s on 4 vCPUs (AMD EPYC)"}, {"method": "r²SCAN", "program": "VASP 6.6.1", "values": {"volume": 21.01, "a": 5.707, "c": 4.468}, "minus_measured": {"volume": 0.4, "a": 0.029, "c": 0.04}, "volume_above_measured_percent": 1.9}, {"method": "r²SCAN", "program": "ABINIT 10.8.3", "values": {"volume": 21.08, "a": 5.714, "c": 4.474}, "minus_measured": {"volume": 0.47, "a": 0.036, "c": 0.046}, "volume_above_measured_percent": 2.3}, {"method": "r²SCAN+D3", "program": "our DFT code", "values": {"volume": 20.63, "a": 5.677, "c": 4.436}, "minus_measured": {"volume": 0.02, "a": -0.001, "c": 0.008}, "volume_above_measured_percent": 0.1, "vCPU_hours": 0.11, "longest_run": "Our DFT code, r²SCAN+D3 single point with band energies (6 atoms, 441 k-points, bands at 166 k-points): 17 s on 4 vCPUs (Intel Xeon)"}, {"method": "r²SCAN+D4", "program": "our DFT code", "values": {"volume": 20.73, "a": 5.686, "c": 4.443}, "minus_measured": {"volume": 0.12, "a": 0.008, "c": 0.015}, "volume_above_measured_percent": 0.6, "vCPU_hours": 0.099, "longest_run": "Our DFT code, r²SCAN+D4 single point with band energies (6 atoms, 441 k-points, bands at 166 k-points): 16 s on 4 vCPUs (Intel Xeon)"}, {"method": "r²SCAN+rVV10", "program": "our DFT code", "values": {"volume": 20.66, "a": 5.68, "c": 4.436}, "minus_measured": {"volume": 0.05, "a": 0.002, "c": 0.008}, "volume_above_measured_percent": 0.3, "vCPU_hours": 0.13, "longest_run": "Our DFT code, r²SCAN+rVV10 single point with band energies (6 atoms, 441 k-points, bands at 166 k-points): 17 s on 4 vCPUs (Intel Xeon)"}, {"method": "r²SCAN-L", "program": "VASP 6.6.1", "values": {"volume": 21.47, "a": 5.748, "c": 4.503}, "minus_measured": {"volume": 0.86, "a": 0.07, "c": 0.075}, "volume_above_measured_percent": 4.2}, {"method": "SCAN", "program": "VASP 6.6.1", "values": {"volume": 20.72, "a": 5.678, "c": 4.452}, "minus_measured": {"volume": 0.11, "a": 0.0, "c": 0.024}, "volume_above_measured_percent": 0.5}], "hybrid functionals": [{"method": "B3LYP", "program": "our DFT code", "values": {"volume": 21.95, "a": 5.799, "c": 4.523}, "minus_measured": {"volume": 1.34, "a": 0.121, "c": 0.095}, "volume_above_measured_percent": 6.5, "vCPU_hours": 1.8, "longest_run": "Our DFT code, B3LYP single point (6 atoms, 150 k-points, spin-polarised): 2.0 min on 16 vCPUs (Intel Xeon)"}, {"method": "HSE06", "program": "our DFT code", "values": {"volume": 20.67, "a": 5.679, "c": 4.44}, "minus_measured": {"volume": 0.06, "a": 0.001, "c": 0.012}, "volume_above_measured_percent": 0.3, "vCPU_hours": 1.4, "longest_run": "Our DFT code, HSE06 relaxation (6 atoms, 150 k-points, 4 steps): 1.8 min on 16 vCPUs (AMD EPYC)"}, {"method": "HSE06", "program": "VASP 6.6.1", "values": {"volume": 20.61, "a": 5.673, "c": 4.436}, "minus_measured": {"volume": 0.0, "a": -0.005, "c": 0.008}, "volume_above_measured_percent": 0.0}, {"method": "HSE06+D3", "program": "our DFT code", "values": {"volume": 19.77, "a": 5.597, "c": 4.372}, "minus_measured": {"volume": -0.84, "a": -0.081, "c": -0.056}, "volume_above_measured_percent": -4.1, "vCPU_hours": 1.7, "longest_run": "Our DFT code, HSE06+D3 single point (6 atoms, 150 k-points, spin-polarised): 2.5 min on 16 vCPUs (AMD EPYC)"}, {"method": "HSEsol", "program": "our DFT code", "values": {"volume": 20.08, "a": 5.626, "c": 4.395}, "minus_measured": {"volume": -0.53, "a": -0.052, "c": -0.033}, "volume_above_measured_percent": -2.5, "vCPU_hours": 1.9, "longest_run": "Our DFT code, HSEsol single point (6 atoms, 150 k-points, spin-polarised): 3.5 min on 16 vCPUs (Intel Xeon)"}, {"method": "PBE0", "program": "our DFT code", "values": {"volume": 20.66, "a": 5.673, "c": 4.447}, "minus_measured": {"volume": 0.05, "a": -0.005, "c": 0.019}, "volume_above_measured_percent": 0.3, "vCPU_hours": 2.1, "longest_run": "Our DFT code, PBE0 relaxation (6 atoms, 150 k-points, 5 steps): 2.5 min on 16 vCPUs (AMD EPYC)"}, {"method": "r²SCAN0", "program": "our DFT code", "values": {"volume": 20.36, "a": 5.649, "c": 4.419}, "minus_measured": {"volume": -0.25, "a": -0.029, "c": -0.009}, "volume_above_measured_percent": -1.2, "vCPU_hours": 1.8, "longest_run": "Our DFT code, r²SCAN0 single point (6 atoms, 150 k-points, spin-polarised): 2.2 min on 16 vCPUs (Intel Xeon)"}, {"method": "r²SCANh", "program": "our DFT code", "values": {"volume": 20.72, "a": 5.683, "c": 4.445}, "minus_measured": {"volume": 0.11, "a": 0.005, "c": 0.017}, "volume_above_measured_percent": 0.6, "vCPU_hours": 1.7, "longest_run": "Our DFT code, r²SCANh single point (6 atoms, 150 k-points, spin-polarised): 2.5 min on 16 vCPUs (Intel Xeon)"}]}}